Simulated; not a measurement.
{"formula": "KBr", "space_group": "Fm-3m", "property": "thermal conductivity of the lattice", "units": {"thermal conductivity of the lattice": "W/(m K)"}, "notes": ["Defects scatter too, so a real sample's value tends to lie below a perfect crystal's.", "The starting structure is a measured one from the Crystallography Open Database, with 2 atoms in the primitive cell.", "A method without structure_from relaxed the crystal itself. Its time sums all of its runs on this crystal, with any search of magnetic orders. A method with structure_from starts from that ground state, whose runs its time leaves out, and so does one with relaxed_again_from, which then relaxes the crystal by its own method. Runs on elements and free atoms, which many crystals share, are mostly left out too. Machines differ, so like runs' times can differ severalfold. K-points are counted before symmetry."], "measured": [{"quantity": "thermal conductivity of the lattice", "value": 3.4, "conditions": "at 300 K", "source": "quoted by Toher et al., arXiv:1407.7789, 2014"}], "calculated": {"other methods": [{"method": "Slack's formula on r²SCAN's elastic constants, at 300 K", "program": "dft", "structure_from": "r²SCAN", "calculation": "Christoffel's equation for sound", "notes": ["This is Slack's formula, with a Grüneisen parameter that is only guessed from Poisson's ratio. No scattering of phonons was calculated, and it is often over twofold off."], "values": {"thermal conductivity of the lattice": 2.6}, "minus_measured": {"thermal conductivity of the lattice": -0.8}, "vCPU_hours": 0.0056, "longest_run": "r²SCAN relaxation in a fixed cell for the elastic constants (2 atoms, 6×6×6 k-mesh, 1 step): 3 s on 4 vCPUs (Intel Xeon)"}]}}